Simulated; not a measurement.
{"formula": "Ni2TiGa", "space_group": "Fm-3m", "property": "formation and cohesive energy", "units": {"formation energy": "eV per atom", "cohesive energy": "eV per atom"}, "notes": ["A measured enthalpy of formation is usually for about 298 K, and from the elements in their standard states. It includes zero-point motion and the heat that the compound and its elements take up from 0 K, which a calculated formation energy leaves out.", "The measured volume is a single paper's, mostly at room temperature, and other papers' can differ from it by 1 or 2%.", "The starting structure is a measured one from the Crystallography Open Database, with 4 atoms in the primitive cell.", "Each ground state has the lowest of a few collinear magnetic orders, which needn't be the real crystal's.", "A method without structure_from relaxed the crystal itself. Its time sums all of its runs on this crystal, with any search of magnetic orders. A method with structure_from starts from that ground state, whose runs its time leaves out, and so does one with relaxed_again_from, which then relaxes the crystal by its own method. Runs on elements and free atoms, which many crystals share, are mostly left out too. Machines differ, so like runs' times can differ severalfold. K-points are counted before symmetry."], "notes_on_several_methods": [{"methods": ["B3LYP", "HSE06", "HSE06+D3", "HSEsol", "PBE0", "r²SCAN0", "r²SCANh"], "note": "Elemental Ni's magnetic order and energy are in doubt, since its d orbitals have several states. In our tests in HSE06, a ferromagnet of lower symmetry lay 0.05 eV per atom below the cubic one that was compared."}], "measured": [{"quantity": "enthalpy of formation", "value": -0.441, "conditions": "give or take 0.023, by high-temperature direct reaction calorimetry, taken here to be of the form with space group Fm-3m", "source": "Yin et al., Journal of Alloys and Compounds, 2015"}, {"quantity": "cohesive energy", "value": 4.6, "conditions": "as an enthalpy, which we made from the first enthalpy of formation above and the elements' measured enthalpies of atomisation at 298 K", "source": "for the elements, McBride et al., NASA Glenn Coefficients for Calculating Thermodynamic Properties of Individual Species, 2002; Cox et al., CODATA Key Values for Thermodynamics, 1989", "remark": "Vibrations, and the free atoms' spin–orbit coupling, usually put such a value below the cohesive energy that is calculated without them, most of all with light or with heavy elements."}], "calculated": {"learned potentials": [{"method": "MACE-MPA-0 (a learned potential that was trained on PBE), at its own relaxed structure and not DFT's", "program": "UPET 0.3.1; MACE 0.3.16; ASE 3.30", "values": {"formation energy": -0.542}, "minus_measured": {"formation energy": -0.101}, "vCPU_hours": 0.65, "longest_run": "The learned potentials MACE-MPA-0, PET-MAD, PET-OMat and PET-OMATPES, relaxation in each (22 atoms): 52 s on 4 vCPUs (AMD EPYC)", "time_is_shared_with": ["PET-OMATPES", "PET-OMat"]}, {"method": "PET-OMat (a learned potential that was trained on PBE), at its own relaxed structure and not DFT's", "program": "UPET 0.3.1; MACE 0.3.16; ASE 3.30", "values": {"formation energy": -0.534}, "minus_measured": {"formation energy": -0.093}, "vCPU_hours": 0.65, "longest_run": "The learned potentials MACE-MPA-0, PET-MAD, PET-OMat and PET-OMATPES, relaxation in each (22 atoms): 52 s on 4 vCPUs (AMD EPYC)", "time_is_shared_with": ["PET-OMATPES", "MACE-MPA-0"]}, {"method": "PET-OMATPES (a learned potential that was trained on r²SCAN), at its own relaxed structure and not DFT's", "program": "UPET 0.3.1; MACE 0.3.16; ASE 3.30", "values": {"formation energy": -0.549}, "minus_measured": {"formation energy": -0.108}, "vCPU_hours": 0.65, "longest_run": "The learned potentials MACE-MPA-0, PET-MAD, PET-OMat and PET-OMATPES, relaxation in each (22 atoms): 52 s on 4 vCPUs (AMD EPYC)", "time_is_shared_with": ["PET-OMat", "MACE-MPA-0"]}], "the local density approximation": [{"method": "LDA", "program": "our DFT code", "notes": ["Its PAW files were made for PBE, and in tests two programs' LDA formation energies typically differed by 0.01 eV per atom, and by 0.02 in oxides."], "values": {"formation energy": -0.599}, "minus_measured": {"formation energy": -0.158}, "volume_above_measured_percent": -6.6, "magnetic_order": "none", "vCPU_hours": 0.11, "longest_run": "Our DFT code, LDA single point (8 atoms, 432 k-points, spin-polarised, light settings): 9 s on 4 vCPUs (AMD EPYC)"}], "GGAs": [{"method": "AM05", "program": "VASP 6.6.1", "values": {"formation energy": -0.586}, "minus_measured": {"formation energy": -0.145}, "volume_above_measured_percent": -3.6, "magnetic_order": "none"}, {"method": "BLYP", "program": "our DFT code", "values": {"formation energy": -0.465}, "minus_measured": {"formation energy": -0.024}, "volume_above_measured_percent": 5.1, "magnetic_order": "none", "vCPU_hours": 0.12, "longest_run": "Our DFT code, BLYP single point (8 atoms, 432 k-points, spin-polarised, light settings): 12 s on 4 vCPUs (AMD EPYC)"}, {"method": "PBE", "program": "VASP 6.6.1", "values": {"formation energy": -0.541}, "minus_measured": {"formation energy": -0.1}, "volume_above_measured_percent": 0.8, "magnetic_order": "none"}, {"method": "PBE", "program": "our DFT code", "values": {"formation energy": -0.54}, "minus_measured": {"formation energy": -0.099}, "volume_above_measured_percent": 0.7, "magnetic_order": "none", "vCPU_hours": 0.12, "longest_run": "Our DFT code, PBE relaxation (4 atoms, 16×16×16 k-mesh, 4 steps): 10 s on 4 vCPUs (Intel Xeon)"}, {"method": "PBEsol", "program": "our DFT code", "values": {"formation energy": -0.578}, "minus_measured": {"formation energy": -0.137}, "volume_above_measured_percent": -3.5, "magnetic_order": "none", "vCPU_hours": 0.12, "longest_run": "Our DFT code, PBEsol relaxation (4 atoms, 16×16×16 k-mesh, 4 steps): 10 s on 4 vCPUs (Intel Xeon)"}, {"method": "PBEsol", "program": "VASP 6.6.1", "values": {"formation energy": -0.578}, "minus_measured": {"formation energy": -0.137}, "volume_above_measured_percent": -3.4, "magnetic_order": "none"}, {"method": "revPBE", "program": "our DFT code", "values": {"formation energy": -0.524}, "minus_measured": {"formation energy": -0.083}, "volume_above_measured_percent": 2.7, "magnetic_order": "none", "vCPU_hours": 0.13, "longest_run": "Our DFT code, revPBE single point (8 atoms, 432 k-points, spin-polarised, light settings): 12 s on 4 vCPUs (Intel Xeon)"}, {"method": "RPBE", "program": "our DFT code", "values": {"formation energy": -0.518}, "minus_measured": {"formation energy": -0.077}, "volume_above_measured_percent": 3.4, "magnetic_order": "none", "vCPU_hours": 0.12, "longest_run": "Our DFT code, RPBE single point (8 atoms, 432 k-points, spin-polarised, light settings): 10 s on 4 vCPUs (Intel Xeon)"}], "GGAs with dispersion forces": [{"method": "BEEF-vdW", "program": "VASP 6.6.1", "values": {"formation energy": -0.522}, "minus_measured": {"formation energy": -0.081}, "volume_above_measured_percent": 2.0, "magnetic_order": "none"}, {"method": "optB86b-vdW", "program": "VASP 6.6.1", "values": {"formation energy": -0.556}, "minus_measured": {"formation energy": -0.115}, "volume_above_measured_percent": -1.5, "magnetic_order": "none"}, {"method": "optB88-vdW", "program": "VASP 6.6.1", "values": {"formation energy": -0.534}, "minus_measured": {"formation energy": -0.093}, "volume_above_measured_percent": 0.2, "magnetic_order": "none"}, {"method": "PBE+D3", "program": "our DFT code", "values": {"formation energy": -0.585}, "minus_measured": {"formation energy": -0.144}, "volume_above_measured_percent": -3.1, "magnetic_order": "none", "vCPU_hours": 0.12, "longest_run": "Our DFT code, PBE+D3 single point (8 atoms, 432 k-points, spin-polarised, light settings): 11 s on 4 vCPUs (Intel Xeon)"}, {"method": "rev-vdW-DF2", "program": "VASP 6.6.1", "values": {"formation energy": -0.551}, "minus_measured": {"formation energy": -0.11}, "volume_above_measured_percent": -1.2, "magnetic_order": "none"}, {"method": "revPBE+D3", "program": "our DFT code", "values": {"formation energy": -0.61}, "minus_measured": {"formation energy": -0.169}, "volume_above_measured_percent": -4.7, "magnetic_order": "none", "vCPU_hours": 0.12, "longest_run": "Our DFT code, revPBE+D3 single point (8 atoms, 432 k-points, spin-polarised, light settings): 9 s on 4 vCPUs (AMD EPYC)"}, {"method": "rVV10", "program": "VASP 6.6.1", "values": {"formation energy": -0.506}, "minus_measured": {"formation energy": -0.065}, "volume_above_measured_percent": 2.0, "magnetic_order": "none"}, {"method": "vdW-DF-cx", "program": "VASP 6.6.1", "values": {"formation energy": -0.572}, "minus_measured": {"formation energy": -0.131}, "volume_above_measured_percent": -2.8, "magnetic_order": "none"}, {"method": "vdW-DF2", "program": "VASP 6.6.1", "values": {"formation energy": -0.419}, "minus_measured": {"formation energy": 0.022}, "volume_above_measured_percent": 7.8, "magnetic_order": "none"}, {"method": "vdW-DF3-opt2", "program": "VASP 6.6.1", "values": {"formation energy": -0.554}, "minus_measured": {"formation energy": -0.113}, "volume_above_measured_percent": -1.5, "magnetic_order": "none"}, {"method": "BEEF-vdW, with its ensemble's spread", "program": "VASP 6.6.1", "relaxed_again_from": "r²SCAN", "uncertainty_of_the_calculation": {"formation energy": 0.05}, "values": {"formation energy": -0.522}, "minus_measured": {"formation energy": -0.081}}], "meta-GGAs": [{"method": "LAK", "program": "VASP 6.6.1", "values": {"formation energy": -0.477}, "minus_measured": {"formation energy": -0.036}, "volume_above_measured_percent": 2.3, "magnetic_order": "antiferromagnetic", "notes_on_the_results": {"notes": ["Its formation energy is from ferromagnetic fcc Ni (space group Fm-3m), ω-Ti (space group P6/mmm, ferrimagnetic in LAK, unlike the real metal; LAK puts this form 16 meV per atom lower than hcp Ti) and α-Ga (space group Cmce)."]}}, {"method": "MS2", "program": "VASP 6.6.1", "values": {"formation energy": -0.547}, "minus_measured": {"formation energy": -0.106}, "volume_above_measured_percent": -3.0, "magnetic_order": "none"}, {"method": "OFR2", "program": "VASP 6.6.1", "notes": ["In our tests this functional took one or more elements, which it isn't run on, to energies that seem too low by over 0.1 eV per atom. A compound could do the same."], "values": {"formation energy": -0.553}, "minus_measured": {"formation energy": -0.112}, "volume_above_measured_percent": -3.2, "magnetic_order": "none"}, {"method": "revTPSS", "program": "VASP 6.6.1", "notes": ["In our tests this functional took one or more elements, which it isn't run on, to energies that seem too low by over 0.1 eV per atom. A compound could do the same."], "values": {"formation energy": -0.587}, "minus_measured": {"formation energy": -0.146}, "volume_above_measured_percent": -3.5, "magnetic_order": "none"}, {"method": "r²SCAN", "program": "our DFT code", "values": {"formation energy": -0.555, "cohesive energy": 4.76}, "minus_measured": {"formation energy": -0.114, "cohesive energy": 0.16}, "volume_above_measured_percent": -2.4, "magnetic_order": "none", "vCPU_hours": 0.15, "longest_run": "Our DFT code, r²SCAN single point (8 atoms, 432 k-points, spin-polarised, light settings): 14 s on 4 vCPUs (Intel Xeon)", "notes_on_the_results": {"notes": ["Its formation energy is from ferromagnetic fcc Ni (space group Fm-3m), ω-Ti (space group P6/mmm, lower in r²SCAN than its usual form) and α-Ga (space group Cmce)."]}}, {"method": "r²SCAN", "program": "VASP 6.6.1", "values": {"formation energy": -0.553, "cohesive energy": 4.75}, "minus_measured": {"formation energy": -0.112, "cohesive energy": 0.15}, "volume_above_measured_percent": -2.5, "magnetic_order": "none", "notes_on_the_results": {"notes": ["Its formation energy is from ferromagnetic fcc Ni (space group Fm-3m), ω-Ti (space group P6/mmm, lower in r²SCAN than its usual form) and α-Ga (space group Cmce)."]}}, {"method": "r²SCAN", "program": "ABINIT 10.8.3", "values": {"formation energy": -0.553}, "minus_measured": {"formation energy": -0.112}, "volume_above_measured_percent": -1.8, "magnetic_order": "none", "notes_on_the_results": {"notes": ["Its formation energy is from ferromagnetic fcc Ni (space group Fm-3m), ω-Ti (space group P6/mmm, lower in r²SCAN than its usual form) and α-Ga (space group Cmce)."]}}, {"method": "r²SCAN+D3", "program": "our DFT code", "values": {"formation energy": -0.578}, "minus_measured": {"formation energy": -0.137}, "volume_above_measured_percent": -4.0, "magnetic_order": "none", "vCPU_hours": 0.16, "longest_run": "Our DFT code, r²SCAN+D3 single point (8 atoms, 432 k-points, spin-polarised, light settings): 14 s on 4 vCPUs (Intel Xeon)"}, {"method": "r²SCAN+D4", "program": "our DFT code", "values": {"formation energy": -0.564}, "minus_measured": {"formation energy": -0.123}, "volume_above_measured_percent": -3.2, "magnetic_order": "none", "vCPU_hours": 0.14, "longest_run": "Our DFT code, r²SCAN+D4 single point (8 atoms, 432 k-points, spin-polarised, light settings): 12 s on 4 vCPUs (Intel Xeon)"}, {"method": "r²SCAN+rVV10", "program": "our DFT code", "values": {"formation energy": -0.566, "cohesive energy": 5.01}, "minus_measured": {"formation energy": -0.125, "cohesive energy": 0.41}, "volume_above_measured_percent": -3.3, "magnetic_order": "none", "vCPU_hours": 0.17, "longest_run": "Our DFT code, r²SCAN+rVV10 single point (8 atoms, 432 k-points, spin-polarised, light settings): 12 s on 4 vCPUs (AMD EPYC)", "notes_on_the_results": {"notes": ["Its formation energy is from ferromagnetic fcc Ni (space group Fm-3m), ω-Ti (space group P6/mmm, lower in r²SCAN+rVV10 than its usual form) and α-Ga (space group Cmce)."]}}, {"method": "r²SCAN-L", "program": "VASP 6.6.1", "notes": ["In our tests this functional took one or more elements, which it isn't run on, to energies that seem too low by over 0.1 eV per atom. A compound could do the same."], "values": {"formation energy": -0.514}, "minus_measured": {"formation energy": -0.073}, "volume_above_measured_percent": -0.8, "magnetic_order": "none"}], "hybrid functionals": [{"method": "B3LYP", "program": "our DFT code", "values": {}, "minus_measured": {}, "volume_above_measured_percent": 1.3, "magnetic_order": "ferromagnetic", "vCPU_hours": 2.8, "longest_run": "Our DFT code, B3LYP relaxation (4 atoms, 432 k-points, spin-polarised, 6 steps): 5.0 min on 16 vCPUs (Intel Xeon)"}, {"method": "HSE06", "program": "our DFT code", "values": {"formation energy": -0.562}, "minus_measured": {"formation energy": -0.121}, "volume_above_measured_percent": -2.3, "magnetic_order": "ferromagnetic", "vCPU_hours": 1.6, "longest_run": "Our DFT code, HSE06 relaxation (4 atoms, 432 k-points, spin-polarised, 3 steps): 82 s on 16 vCPUs (AMD EPYC)", "notes_on_the_results": {"notes": ["Its formation energy is from fcc Ni (space group Fm-3m, antiferromagnetic in the lowest state that our search found in HSE06, unlike the real metal), ω-Ti (space group P6/mmm, ferrimagnetic in the lowest state that our search found in HSE06, unlike the real metal; HSE06 puts this form 38 meV per atom lower than hcp Ti) and α-Ga (space group Cmce)."]}}, {"method": "HSE06+D3", "program": "our DFT code", "values": {"formation energy": -0.648}, "minus_measured": {"formation energy": -0.207}, "volume_above_measured_percent": -6.8, "magnetic_order": "ferromagnetic", "vCPU_hours": 3.7, "longest_run": "Our DFT code, HSE06+D3 relaxation (4 atoms, 432 k-points, spin-polarised, 5 steps): 7.5 min on 16 vCPUs (Intel Xeon)", "notes_on_the_results": {"notes": ["Its formation energy is from ferromagnetic fcc Ni (space group Fm-3m), ω-Ti (space group P6/mmm, ferrimagnetic in the lowest state that our search found in HSE06+D3, unlike the real metal; HSE06+D3 puts this form 37 meV per atom lower than hcp Ti) and α-Ga (space group Cmce)."]}}, {"method": "HSEsol", "program": "our DFT code", "values": {"formation energy": -0.614}, "minus_measured": {"formation energy": -0.173}, "volume_above_measured_percent": -5.0, "magnetic_order": "ferromagnetic", "vCPU_hours": 1.9, "longest_run": "Our DFT code, HSEsol relaxation (4 atoms, 432 k-points, spin-polarised, 4 steps): 3.0 min on 16 vCPUs (AMD EPYC)", "notes_on_the_results": {"notes": ["Its formation energy is from ferromagnetic fcc Ni (space group Fm-3m), ω-Ti (space group P6/mmm, ferrimagnetic in the lowest state that our search found in HSEsol, unlike the real metal; HSEsol puts this form 27 meV per atom lower than hcp Ti) and α-Ga (space group Cmce)."]}}, {"method": "PBE0", "program": "our DFT code", "values": {}, "minus_measured": {}, "volume_above_measured_percent": -2.4, "magnetic_order": "ferromagnetic", "vCPU_hours": 1.6, "longest_run": "Our DFT code, PBE0 relaxation (4 atoms, 432 k-points, spin-polarised, 2 steps): 85 s on 16 vCPUs (AMD EPYC)", "notes_on_the_results": {"notes": ["Its formation energy is from fcc Ni (space group Fm-3m, antiferromagnetic in the lowest state that our search found in PBE0, unlike the real metal), ω-Ti (space group P6/mmm; PBE0 puts this form 12 meV per atom lower than hcp Ti) and α-Ga (space group Cmce)."]}}, {"method": "r²SCAN0", "program": "our DFT code", "values": {}, "minus_measured": {}, "volume_above_measured_percent": -3.8, "magnetic_order": "ferromagnetic", "vCPU_hours": 3.6, "longest_run": "Our DFT code, r²SCAN0 relaxation (4 atoms, 432 k-points, spin-polarised, 4 steps): 4.3 min on 16 vCPUs (AMD EPYC)", "notes_on_the_results": {"notes": ["Its formation energy is from fcc Ni (space group Fm-3m, antiferromagnetic in the lowest state that our search found in r²SCAN0, unlike the real metal), ω-Ti (space group P6/mmm; r²SCAN0 puts this form 25 meV per atom lower than hcp Ti) and α-Ga (space group Cmce)."]}}, {"method": "r²SCANh", "program": "our DFT code", "values": {}, "minus_measured": {}, "volume_above_measured_percent": -3.1, "magnetic_order": "ferromagnetic", "vCPU_hours": 2.3, "longest_run": "Our DFT code, r²SCANh relaxation (4 atoms, 432 k-points, spin-polarised, 4 steps): 5.6 min on 16 vCPUs (AMD EPYC)"}], "the RPA": [{"method": "RPA", "program": "VASP 6.6.1", "structure_from": "r²SCAN", "qualified_as": {"formation energy": "from hcp Ti"}, "uncertainty_of_the_calculation": {"formation energy": 0.04, "cohesive energy": 0.34}, "notes": ["The RPA's orbitals, r²SCAN's and not PBEsol's, were chosen here partly because they matched measured energies and volumes slightly better, in tests that may have included this crystal."], "values": {"formation energy": -0.55, "cohesive energy": 4.5}, "minus_measured": {"formation energy": -0.11, "cohesive energy": -0.1}}]}, "without_a_value": [{"methods": ["SCAN in VASP"], "why": "Our set-up doesn't run it."}, {"methods": ["PBE+U in our DFT code"], "why": "Our set-up doesn't run it: PBE+U's Hubbard U and elements' energies were fitted to oxides, and don't hold in an alloy."}, {"methods": ["AFQMC on cohesion, on r²SCAN in our DFT code"], "why": "Our set-up doesn't run it: This set-up of AFQMC has no energy for a free atom of Ni."}, {"methods": ["diffusion Monte Carlo on cohesion, on r²SCAN in our DFT code"], "why": "Our set-up doesn't run it: As it's set up here, diffusion Monte Carlo takes only an insulator without moments, and this crystal isn't one."}]}